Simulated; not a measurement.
{"formula": "ZnO", "space_group": "P6_3mc", "property": "thermal conductivity of the lattice", "units": {"thermal conductivity of the lattice along c": "W/(m K)", "thermal conductivity of the lattice in the basal plane": "W/(m K)", "thermal conductivity of the lattice": "W/(m K)"}, "notes": ["Defects scatter too, so a real sample's value tends to lie below a perfect crystal's.", "The starting structure is a measured one from the Crystallography Open Database, with 4 atoms in the primitive cell.", "A method without structure_from relaxed the crystal itself. Its time sums all of its runs on this crystal, with any search of magnetic orders. A method with structure_from starts from that ground state, whose runs its time leaves out, and so does one with relaxed_again_from, which then relaxes the crystal by its own method. Runs on elements and free atoms, which many crystals share, are mostly left out too. Machines differ, so like runs' times can differ severalfold. K-points are counted before symmetry."], "measured": [{"quantity": "thermal conductivity of the lattice along c", "value": 55, "conditions": "along c, at room temperature, by time-domain thermoreflectance, on a single crystal", "source": "Jiang et al., arXiv:1704.02358, 2017"}, {"quantity": "thermal conductivity of the lattice in the basal plane", "value": 42, "conditions": "give or take 5.8, in the basal plane, at room temperature, by time-domain thermoreflectance, on a single crystal", "source": "Jiang et al., arXiv:1704.02358, 2017"}], "calculated": {"other methods": [{"method": "Slack's formula on r²SCAN's elastic constants, at 300 K", "program": "dft", "structure_from": "r²SCAN", "calculation": "Christoffel's equation for sound", "qualified_as": {"thermal conductivity of the lattice": "a mean over directions"}, "notes": ["This is Slack's formula, with a Grüneisen parameter that is only guessed from Poisson's ratio. No scattering of phonons was calculated, and it is often over twofold off."], "values": {"thermal conductivity of the lattice": 4.26}, "vCPU_hours": 0.16, "longest_run": "r²SCAN relaxation in a fixed cell for the elastic constants (4 atoms, 486 k-points, 4 steps): 61 s on 4 vCPUs (Intel Xeon)"}]}}